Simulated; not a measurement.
{"formula": "Co2MnSn", "space_group": "Fm-3m", "property": "magnetic order and moments", "units": {"net spin moment": "μB per formula unit"}, "notes": ["A real order can be non-collinear, or repeat over a longer distance than any of the few arrangements that are calculated.", "A measured moment includes the orbital part, which a calculation without spin–orbit coupling leaves out.", "The measured volume is a single paper's, mostly at room temperature, and other papers' can differ from it by 1 or 2%.", "A ground state's magnetic order is among collinear orders.", "A ground state's net spin moment is of the spins alone.", "A hybrid's magnetic order is among a few collinear orders from r²SCAN's search.", "The starting structure is a measured one from the Crystallography Open Database, with 4 atoms in the primitive cell.", "Each ground state has the lowest of a few collinear magnetic orders, which needn't be the real crystal's.", "A method without structure_from relaxed the crystal itself. Its time sums all of its runs on this crystal, with any search of magnetic orders. A method with structure_from starts from that ground state, whose runs its time leaves out, and so does one with relaxed_again_from, which then relaxes the crystal by its own method. Runs on elements and free atoms, which many crystals share, are mostly left out too. Machines differ, so like runs' times can differ severalfold. K-points are counted before symmetry."], "measured": [{"quantity": "magnetic order", "value": "ferromagnetic", "conditions": "at 5 K, by magnetometry, on a polycrystal", "source": "Paudel et al., Journal of Applied Physics, 2009"}, {"quantity": "net moment", "value": 5.03, "conditions": "at 5 K, by SQUID magnetometry, on a polycrystal", "source": "Balke et al., arXiv:0911.0553, 2009"}], "calculated": {"the local density approximation": [{"method": "LDA", "program": "our DFT code", "values": {"magnetic order": "ferromagnetic", "net spin moment": 5.01}, "minus_measured": {"net spin moment": -0.02}, "volume_above_measured_percent": -8.4, "vCPU_hours": 1.1, "longest_run": "Our DFT code, LDA relaxation (8 atoms, 392 k-points, spin-polarised, 12 steps): 8.9 min on 4 vCPUs (Intel Xeon)"}], "GGAs": [{"method": "AM05", "program": "VASP 6.6.1", "values": {"magnetic order": "ferromagnetic", "net spin moment": 5.02}, "minus_measured": {"net spin moment": -0.01}, "volume_above_measured_percent": -5.7}, {"method": "BLYP", "program": "our DFT code", "values": {"magnetic order": "ferromagnetic", "net spin moment": 5.06}, "minus_measured": {"net spin moment": 0.03}, "volume_above_measured_percent": 3.7, "vCPU_hours": 1.3, "longest_run": "Our DFT code, BLYP relaxation (8 atoms, 360 k-points, spin-polarised, 10 steps): 8.1 min on 4 vCPUs (Intel Xeon)"}, {"method": "PBE", "program": "VASP 6.6.1", "values": {"magnetic order": "ferromagnetic", "net spin moment": 5.04}, "minus_measured": {"net spin moment": 0.01}, "volume_above_measured_percent": -1.0}, {"method": "PBE", "program": "our DFT code", "values": {"magnetic order": "ferromagnetic", "net spin moment": 5.04}, "minus_measured": {"net spin moment": 0.01}, "volume_above_measured_percent": -1.1, "vCPU_hours": 1.3, "longest_run": "Our DFT code, PBE relaxation (8 atoms, 392 k-points, spin-polarised, 11 steps): 8.6 min on 4 vCPUs (Intel Xeon)"}, {"method": "PBEsol", "program": "our DFT code", "values": {"magnetic order": "ferromagnetic", "net spin moment": 5.02}, "minus_measured": {"net spin moment": -0.01}, "volume_above_measured_percent": -5.4, "vCPU_hours": 1.5, "longest_run": "Our DFT code, PBEsol relaxation (8 atoms, 392 k-points, spin-polarised, 10 steps): 8.0 min on 4 vCPUs (Intel Xeon)"}, {"method": "PBEsol", "program": "VASP 6.6.1", "values": {"magnetic order": "ferromagnetic", "net spin moment": 5.02}, "minus_measured": {"net spin moment": -0.01}, "volume_above_measured_percent": -5.4}, {"method": "revPBE", "program": "our DFT code", "values": {"magnetic order": "ferromagnetic", "net spin moment": 5.06}, "minus_measured": {"net spin moment": 0.03}, "volume_above_measured_percent": 0.8, "vCPU_hours": 1.7, "longest_run": "Our DFT code, revPBE relaxation (8 atoms, 360 k-points, spin-polarised, 7 steps): 5.3 min on 4 vCPUs (Intel Xeon)"}, {"method": "RPBE", "program": "our DFT code", "values": {"magnetic order": "ferromagnetic", "net spin moment": 5.07}, "minus_measured": {"net spin moment": 0.04}, "volume_above_measured_percent": 1.6, "vCPU_hours": 1.1, "longest_run": "Our DFT code, RPBE relaxation (8 atoms, 360 k-points, spin-polarised, 8 steps): 6.2 min on 4 vCPUs (Intel Xeon)"}], "GGAs with dispersion forces": [{"method": "BEEF-vdW", "program": "VASP 6.6.1", "values": {"magnetic order": "ferromagnetic", "net spin moment": 5.08}, "minus_measured": {"net spin moment": 0.05}, "volume_above_measured_percent": 0.4}, {"method": "optB86b-vdW", "program": "VASP 6.6.1", "values": {"magnetic order": "ferromagnetic", "net spin moment": 5.03}, "minus_measured": {"net spin moment": 0.0}, "volume_above_measured_percent": -3.5}, {"method": "optB88-vdW", "program": "VASP 6.6.1", "values": {"magnetic order": "ferromagnetic", "net spin moment": 5.03}, "minus_measured": {"net spin moment": 0.0}, "volume_above_measured_percent": -1.6}, {"method": "PBE+D3", "program": "our DFT code", "values": {"magnetic order": "ferromagnetic", "net spin moment": 5.02}, "minus_measured": {"net spin moment": -0.01}, "volume_above_measured_percent": -4.1, "vCPU_hours": 2.0, "longest_run": "Our DFT code, PBE+D3 relaxation (8 atoms, 392 k-points, spin-polarised, 12 steps): 9.2 min on 4 vCPUs (Intel Xeon)"}, {"method": "rev-vdW-DF2", "program": "VASP 6.6.1", "values": {"magnetic order": "ferromagnetic", "net spin moment": 5.03}, "minus_measured": {"net spin moment": 0.0}, "volume_above_measured_percent": -3.1}, {"method": "revPBE+D3", "program": "our DFT code", "values": {"magnetic order": "ferromagnetic", "net spin moment": 5.02}, "minus_measured": {"net spin moment": -0.01}, "volume_above_measured_percent": -5.0, "vCPU_hours": 2.4, "longest_run": "Our DFT code, revPBE+D3 relaxation (8 atoms, 392 k-points, spin-polarised, 10 steps): 8.1 min on 4 vCPUs (Intel Xeon)"}, {"method": "rVV10", "program": "VASP 6.6.1", "values": {"magnetic order": "ferromagnetic", "net spin moment": 5.02}, "minus_measured": {"net spin moment": -0.01}, "volume_above_measured_percent": 0.2}, {"method": "vdW-DF-cx", "program": "VASP 6.6.1", "values": {"magnetic order": "ferromagnetic", "net spin moment": 5.03}, "minus_measured": {"net spin moment": 0.0}, "volume_above_measured_percent": -4.7}, {"method": "vdW-DF2", "program": "VASP 6.6.1", "values": {"magnetic order": "ferromagnetic", "net spin moment": 5.05}, "minus_measured": {"net spin moment": 0.02}, "volume_above_measured_percent": 6.3}, {"method": "vdW-DF3-opt2", "program": "VASP 6.6.1", "values": {"magnetic order": "ferromagnetic", "net spin moment": 5.03}, "minus_measured": {"net spin moment": 0.0}, "volume_above_measured_percent": -3.5}], "meta-GGAs": [{"method": "LAK", "program": "VASP 6.6.1", "values": {"magnetic order": "ferromagnetic", "net spin moment": 5.96}, "minus_measured": {"net spin moment": 0.93}, "volume_above_measured_percent": 4.8}, {"method": "MS2", "program": "VASP 6.6.1", "notes": ["In our tests on magnetic metals, MS2's runs in VASP on one structure settled in states up to 0.17 eV per atom apart."], "values": {"magnetic order": "ferromagnetic", "net spin moment": 5.01}, "minus_measured": {"net spin moment": -0.02}, "volume_above_measured_percent": -4.7}, {"method": "OFR2", "program": "VASP 6.6.1", "values": {"magnetic order": "ferromagnetic", "net spin moment": 5.03}, "minus_measured": {"net spin moment": 0.0}, "volume_above_measured_percent": -4.8}, {"method": "r²SCAN", "program": "our DFT code", "notes": ["In our tests r²SCAN made most magnetic metals' net moments too large, a few by over half. A weak moment can be several times too large, and even a large one may not be real."], "values": {"magnetic order": "ferromagnetic", "net spin moment": 5.2}, "minus_measured": {"net spin moment": 0.17}, "volume_above_measured_percent": -2.9, "vCPU_hours": 1.6, "longest_run": "Our DFT code, r²SCAN relaxation (16 atoms, 200 k-points, spin-polarised, 8 steps): 1.9 min on 16 vCPUs (AMD EPYC)"}, {"method": "r²SCAN", "program": "VASP 6.6.1", "notes": ["In our tests r²SCAN made most magnetic metals' net moments too large, a few by over half. A weak moment can be several times too large, and even a large one may not be real."], "caution": "Some of these results are doubtful; see the notes after them.", "values": {"magnetic order": "ferromagnetic", "net spin moment": 5.19}, "minus_measured": {"net spin moment": 0.16}, "volume_above_measured_percent": -2.9, "notes_on_the_results": {"notes": ["By our own fit to the orders' energies, the couplings compete. So a non-collinear order, which this search leaves out, may be lower."]}}, {"method": "r²SCAN+D3", "program": "our DFT code", "notes": ["In our tests, without D3, r²SCAN made most magnetic metals' net moments too large, a few by over half. A weak moment can be several times too large, and even a large one may not be real."], "values": {"magnetic order": "ferromagnetic", "net spin moment": 5.17}, "minus_measured": {"net spin moment": 0.14}, "volume_above_measured_percent": -4.3, "vCPU_hours": 0.91, "longest_run": "Our DFT code, r²SCAN+D3 relaxation (8 atoms, 392 k-points, spin-polarised, 8 steps): 89 s on 16 vCPUs (AMD EPYC)"}, {"method": "r²SCAN+D4", "program": "our DFT code", "notes": ["In our tests, without D4, r²SCAN made most magnetic metals' net moments too large, a few by over half. A weak moment can be several times too large, and even a large one may not be real."], "values": {"magnetic order": "ferromagnetic", "net spin moment": 5.18}, "minus_measured": {"net spin moment": 0.15}, "volume_above_measured_percent": -3.8, "vCPU_hours": 0.87, "longest_run": "Our DFT code, r²SCAN+D4 relaxation (8 atoms, 392 k-points, spin-polarised, 7 steps): 77 s on 16 vCPUs (AMD EPYC)"}, {"method": "r²SCAN+rVV10", "program": "our DFT code", "notes": ["In our tests, without rVV10, r²SCAN made most magnetic metals' net moments too large, a few by over half. A weak moment can be several times too large, and even a large one may not be real."], "values": {"magnetic order": "ferromagnetic", "net spin moment": 5.17}, "minus_measured": {"net spin moment": 0.14}, "volume_above_measured_percent": -4.0, "vCPU_hours": 0.94, "longest_run": "Our DFT code, r²SCAN+rVV10 single point (8 atoms, 432 k-points, spin-polarised, light settings): 76 s on 4 vCPUs (AMD EPYC)"}], "hybrid functionals": [{"method": "B3LYP", "program": "our DFT code", "qualified_as": {"net spin moment": "in its own antiferromagnetic order"}, "notes": ["In a magnetic alloy or element, B3LYP has several states of the d orbitals, and one of lower symmetry may lie below this one. In our tests in HSE06 one did in four of eight such metals, by 0.04 to 0.21 eV per atom. Opposed spins can themselves lower the symmetry and reach such a state, so the difference between the two orders may be off by as much."], "values": {"magnetic order": "antiferromagnetic", "net spin moment": 0.0}, "minus_measured": {"net spin moment": -5.03}, "volume_above_measured_percent": 10.5, "vCPU_hours": 13, "longest_run": "Our DFT code, B3LYP relaxation (8 atoms, 256 k-points, spin-polarised, 5 steps): 18 min on 16 vCPUs (AMD EPYC)"}, {"method": "HSE06", "program": "our DFT code", "qualified_as": {"net spin moment": "in its own antiferromagnetic order"}, "notes": ["In a magnetic alloy or element, HSE06 has several states of the d orbitals, and one of lower symmetry may lie below this one. In our tests in HSE06 one did in four of eight such metals, by 0.04 to 0.21 eV per atom. Opposed spins can themselves lower the symmetry and reach such a state, so the difference between the two orders may be off by as much."], "values": {"magnetic order": "antiferromagnetic", "net spin moment": 0.0}, "minus_measured": {"net spin moment": -5.03}, "volume_above_measured_percent": 8.1, "vCPU_hours": 8.2, "longest_run": "Our DFT code, HSE06 relaxation (8 atoms, 256 k-points, spin-polarised, 5 steps): 9.1 min on 16 vCPUs (AMD EPYC)"}, {"method": "HSE06+D3", "program": "our DFT code", "qualified_as": {"net spin moment": "in its own antiferromagnetic order"}, "notes": ["In a magnetic alloy or element, HSE06+D3 has several states of the d orbitals, and one of lower symmetry may lie below this one. In our tests in HSE06 one did in four of eight such metals, by 0.04 to 0.21 eV per atom. Opposed spins can themselves lower the symmetry and reach such a state, so the difference between the two orders may be off by as much."], "values": {"magnetic order": "antiferromagnetic", "net spin moment": 0.0}, "minus_measured": {"net spin moment": -5.03}, "volume_above_measured_percent": 2.1, "vCPU_hours": 5.8, "longest_run": "Our DFT code, HSE06+D3 relaxation (8 atoms, 256 k-points, spin-polarised, 4 steps): 5.5 min on 16 vCPUs (AMD EPYC)"}, {"method": "HSEsol", "program": "our DFT code", "qualified_as": {"net spin moment": "in its own antiferromagnetic order"}, "notes": ["In a magnetic alloy or element, HSEsol has several states of the d orbitals, and one of lower symmetry may lie below this one. In our tests in HSE06 one did in four of eight such metals, by 0.04 to 0.21 eV per atom. Opposed spins can themselves lower the symmetry and reach such a state, so the difference between the two orders may be off by as much."], "values": {"magnetic order": "antiferromagnetic", "net spin moment": 0.0}, "minus_measured": {"net spin moment": -5.03}, "volume_above_measured_percent": 2.6, "vCPU_hours": 6.8, "longest_run": "Our DFT code, HSEsol relaxation (8 atoms, 256 k-points, spin-polarised, 4 steps): 7.3 min on 16 vCPUs (AMD EPYC)"}, {"method": "PBE0", "program": "our DFT code", "qualified_as": {"net spin moment": "in its own antiferromagnetic order"}, "notes": ["In a magnetic alloy or element, PBE0 has several states of the d orbitals, and one of lower symmetry may lie below this one. In our tests in HSE06 one did in four of eight such metals, by 0.04 to 0.21 eV per atom. Opposed spins can themselves lower the symmetry and reach such a state, so the difference between the two orders may be off by as much."], "values": {"magnetic order": "antiferromagnetic", "net spin moment": 0.0}, "minus_measured": {"net spin moment": -5.03}, "volume_above_measured_percent": 7.4, "vCPU_hours": 11, "longest_run": "Our DFT code, PBE0 relaxation (8 atoms, 256 k-points, spin-polarised, 5 steps): 14 min on 16 vCPUs (AMD EPYC)"}, {"method": "r²SCAN0", "program": "our DFT code", "qualified_as": {"magnetic order": "undecided", "net spin moment": "in its own antiferromagnetic order"}, "notes": ["In a magnetic alloy or element, r²SCAN0 has several states of the d orbitals, and one of lower symmetry may lie below this one. In our tests in HSE06 one did in four of eight such metals, by 0.04 to 0.21 eV per atom. Opposed spins can themselves lower the symmetry and reach such a state, so the difference between the two orders may be off by as much."], "values": {"magnetic order": "antiferromagnetic", "net spin moment": 0.0}, "minus_measured": {"net spin moment": -5.03}, "volume_above_measured_percent": 11.3, "vCPU_hours": 14, "longest_run": "Our DFT code, r²SCAN0 relaxation (8 atoms, 256 k-points, spin-polarised, 7 steps): 18 min on 16 vCPUs (AMD EPYC)"}, {"method": "r²SCANh", "program": "our DFT code", "qualified_as": {"magnetic order": "undecided", "net spin moment": "in its own antiferromagnetic order"}, "notes": ["In a magnetic alloy or element, r²SCANh has several states of the d orbitals, and one of lower symmetry may lie below this one. In our tests in HSE06 one did in four of eight such metals, by 0.04 to 0.21 eV per atom. Opposed spins can themselves lower the symmetry and reach such a state, so the difference between the two orders may be off by as much."], "values": {"magnetic order": "antiferromagnetic", "net spin moment": 0.0}, "minus_measured": {"net spin moment": -5.03}, "volume_above_measured_percent": 3.9, "vCPU_hours": 8.3, "longest_run": "Our DFT code, r²SCANh relaxation (8 atoms, 256 k-points, spin-polarised, 4 steps): 7.9 min on 16 vCPUs (AMD EPYC)"}]}, "without_a_value": [{"methods": ["PBE+U in our DFT code"], "why": "Our set-up doesn't run it: PBE+U's Hubbard U and elements' energies were fitted to oxides, and don't hold in an alloy."}, {"methods": ["SCAN in VASP"], "why": "Our set-up doesn't run it."}, {"methods": ["revTPSS in VASP"], "why": "Our set-up doesn't run it."}, {"methods": ["r²SCAN-L in VASP"], "why": "Our set-up doesn't run it."}]}